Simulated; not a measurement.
{"formula": "TiFe", "space_group": "Pm-3m", "property": "cell", "units": {"volume": "Å³ per atom", "a": "Å"}, "notes": ["The measured volume is a single paper's, mostly at room temperature, and other papers' can differ from it by 1 or 2%.", "A calculated cell leaves out zero-point and thermal expansion, unless its method names them.", "The starting structure is a measured one from the Crystallography Open Database, with 2 atoms in the primitive cell.", "Each ground state has the lowest of a few collinear magnetic orders, which needn't be the real crystal's.", "A method without structure_from relaxed the crystal itself. Its time sums all of its runs on this crystal, with any search of magnetic orders. A method with structure_from starts from that ground state, whose runs its time leaves out, and so does one with relaxed_again_from, which then relaxes the crystal by its own method. Runs on elements and free atoms, which many crystals share, are mostly left out too. Machines differ, so like runs' times can differ severalfold. K-points are counted before symmetry."], "measured": [{"quantity": "volume", "value": 13.18, "conditions": "at an unlisted temperature", "source": "Ray et al., Metallurgical Transactions 3, 627, 1972; COD 1522778"}, {"quantity": "a", "value": 2.976, "conditions": "at an unlisted temperature", "source": "Ray et al., Metallurgical Transactions 3, 627, 1972; COD 1522778"}], "calculated": {"learned potentials": [{"method": "MACE-MPA-0 (a learned potential that was trained on PBE), at its own relaxed structure and not DFT's", "program": "UPET 0.3.1; MACE 0.3.16; ASE 3.30", "calculation": "a look by learned potentials", "values": {"volume": 12.9}, "minus_measured": {"volume": -0.28}, "vCPU_hours": 0.36, "longest_run": "The learned potentials MACE-MPA-0, PET-MAD, PET-OMat and PET-OMATPES, relaxation in each (2 atoms): 41 s on 4 vCPUs (AMD EPYC)", "time_is_shared_with": ["PET-OMATPES", "PET-OMat"]}, {"method": "PET-OMat (a learned potential that was trained on PBE), at its own relaxed structure and not DFT's", "program": "UPET 0.3.1; MACE 0.3.16; ASE 3.30", "calculation": "a look by learned potentials", "values": {"volume": 12.88}, "minus_measured": {"volume": -0.3}, "vCPU_hours": 0.36, "longest_run": "The learned potentials MACE-MPA-0, PET-MAD, PET-OMat and PET-OMATPES, relaxation in each (2 atoms): 41 s on 4 vCPUs (AMD EPYC)", "time_is_shared_with": ["PET-OMATPES", "MACE-MPA-0"]}, {"method": "PET-OMATPES (a learned potential that was trained on r²SCAN), at its own relaxed structure and not DFT's", "program": "UPET 0.3.1; MACE 0.3.16; ASE 3.30", "calculation": "a look by learned potentials", "values": {"volume": 12.7}, "minus_measured": {"volume": -0.48}, "vCPU_hours": 0.36, "longest_run": "The learned potentials MACE-MPA-0, PET-MAD, PET-OMat and PET-OMATPES, relaxation in each (2 atoms): 41 s on 4 vCPUs (AMD EPYC)", "time_is_shared_with": ["PET-OMat", "MACE-MPA-0"]}], "the local density approximation": [{"method": "LDA", "program": "our DFT code", "values": {"volume": 12.01, "a": 2.885}, "minus_measured": {"volume": -1.17, "a": -0.091}, "volume_above_measured_percent": -8.9, "magnetic_order": "none", "vCPU_hours": 0.12, "longest_run": "Our DFT code, LDA relaxation (2 atoms, 8,788 k-points, 2 steps): 21 s on 4 vCPUs (Intel Xeon)"}], "GGAs": [{"method": "AM05", "program": "VASP 6.6.1", "values": {"volume": 12.37, "a": 2.914}, "minus_measured": {"volume": -0.81, "a": -0.062}, "volume_above_measured_percent": -6.1, "magnetic_order": "none"}, {"method": "BLYP", "program": "our DFT code", "values": {"volume": 13.3, "a": 2.985}, "minus_measured": {"volume": 0.12, "a": 0.009}, "volume_above_measured_percent": 0.9, "magnetic_order": "none", "vCPU_hours": 0.18, "longest_run": "Our DFT code, BLYP single point (4 atoms, 1,024 k-points, spin-polarised, light settings): 31 s on 4 vCPUs (Intel Xeon)"}, {"method": "PBE", "program": "VASP 6.6.1", "values": {"volume": 12.89, "a": 2.954}, "minus_measured": {"volume": -0.29, "a": -0.022}, "volume_above_measured_percent": -2.2, "magnetic_order": "none"}, {"method": "PBE", "program": "our DFT code", "values": {"volume": 12.89, "a": 2.954}, "minus_measured": {"volume": -0.29, "a": -0.022}, "volume_above_measured_percent": -2.2, "magnetic_order": "none", "vCPU_hours": 0.17, "longest_run": "Our DFT code, PBE single point (4 atoms, 1,024 k-points, spin-polarised, light settings): 41 s on 4 vCPUs (Intel Xeon)"}, {"method": "PBEsol", "program": "our DFT code", "values": {"volume": 12.4, "a": 2.916}, "minus_measured": {"volume": -0.78, "a": -0.06}, "volume_above_measured_percent": -5.9, "magnetic_order": "none", "vCPU_hours": 0.19, "longest_run": "Our DFT code, PBEsol single point (4 atoms, 1,024 k-points, spin-polarised, light settings): 45 s on 4 vCPUs (Intel Xeon)"}, {"method": "PBEsol", "program": "VASP 6.6.1", "values": {"volume": 12.4, "a": 2.916}, "minus_measured": {"volume": -0.78, "a": -0.06}, "volume_above_measured_percent": -5.9, "magnetic_order": "none"}, {"method": "revPBE", "program": "our DFT code", "values": {"volume": 13.12, "a": 2.971}, "minus_measured": {"volume": -0.06, "a": -0.005}, "volume_above_measured_percent": -0.5, "magnetic_order": "none", "vCPU_hours": 0.28, "longest_run": "Our DFT code, revPBE single point (2 atoms, 2,048 k-points, spin-polarised, light settings): 97 s on 4 vCPUs (Intel Xeon)"}, {"method": "RPBE", "program": "our DFT code", "values": {"volume": 13.21, "a": 2.978}, "minus_measured": {"volume": 0.03, "a": 0.002}, "volume_above_measured_percent": 0.2, "magnetic_order": "none", "vCPU_hours": 0.31, "longest_run": "Our DFT code, RPBE relaxation (2 atoms, 3,456 k-points, spin-polarised, 7 steps): 79 s on 4 vCPUs (Intel Xeon)"}], "GGAs with dispersion forces": [{"method": "BEEF-vdW", "program": "VASP 6.6.1", "values": {"volume": 12.95, "a": 2.959}, "minus_measured": {"volume": -0.23, "a": -0.017}, "volume_above_measured_percent": -1.7, "magnetic_order": "none"}, {"method": "optB86b-vdW", "program": "VASP 6.6.1", "values": {"volume": 12.58, "a": 2.93}, "minus_measured": {"volume": -0.6, "a": -0.046}, "volume_above_measured_percent": -4.5, "magnetic_order": "none"}, {"method": "optB88-vdW", "program": "VASP 6.6.1", "values": {"volume": 12.74, "a": 2.943}, "minus_measured": {"volume": -0.44, "a": -0.033}, "volume_above_measured_percent": -3.3, "magnetic_order": "none"}, {"method": "PBE+D3", "program": "our DFT code", "values": {"volume": 12.44, "a": 2.919}, "minus_measured": {"volume": -0.74, "a": -0.057}, "volume_above_measured_percent": -5.6, "magnetic_order": "none", "vCPU_hours": 0.13, "longest_run": "Our DFT code, PBE+D3 single point (4 atoms, 1,024 k-points, spin-polarised, light settings): 22 s on 4 vCPUs (Intel Xeon)"}, {"method": "rev-vdW-DF2", "program": "VASP 6.6.1", "values": {"volume": 12.61, "a": 2.933}, "minus_measured": {"volume": -0.57, "a": -0.043}, "volume_above_measured_percent": -4.3, "magnetic_order": "none"}, {"method": "revPBE+D3", "program": "our DFT code", "values": {"volume": 12.25, "a": 2.905}, "minus_measured": {"volume": -0.93, "a": -0.071}, "volume_above_measured_percent": -7.0, "magnetic_order": "none", "vCPU_hours": 0.16, "longest_run": "Our DFT code, revPBE+D3 single point (4 atoms, 1,024 k-points, spin-polarised, light settings): 45 s on 4 vCPUs (Intel Xeon)"}, {"method": "rVV10", "program": "VASP 6.6.1", "values": {"volume": 13.02, "a": 2.964}, "minus_measured": {"volume": -0.16, "a": -0.012}, "volume_above_measured_percent": -1.2, "magnetic_order": "none"}, {"method": "vdW-DF-cx", "program": "VASP 6.6.1", "values": {"volume": 12.44, "a": 2.919}, "minus_measured": {"volume": -0.74, "a": -0.057}, "volume_above_measured_percent": -5.6, "magnetic_order": "none"}, {"method": "vdW-DF2", "program": "VASP 6.6.1", "values": {"volume": 13.54, "a": 3.003}, "minus_measured": {"volume": 0.36, "a": 0.027}, "volume_above_measured_percent": 2.7, "magnetic_order": "none"}, {"method": "vdW-DF3-opt2", "program": "VASP 6.6.1", "values": {"volume": 12.56, "a": 2.929}, "minus_measured": {"volume": -0.62, "a": -0.047}, "volume_above_measured_percent": -4.7, "magnetic_order": "none"}], "meta-GGAs": [{"method": "LAK", "program": "VASP 6.6.1", "values": {"volume": 14.81, "a": 3.094}, "minus_measured": {"volume": 1.63, "a": 0.118}, "volume_above_measured_percent": 12.3, "magnetic_order": "ferrimagnetic"}, {"method": "MS2", "program": "VASP 6.6.1", "values": {"volume": 12.68, "a": 2.938}, "minus_measured": {"volume": -0.5, "a": -0.038}, "volume_above_measured_percent": -3.8, "magnetic_order": "none"}, {"method": "OFR2", "program": "VASP 6.6.1", "values": {"volume": 12.52, "a": 2.926}, "minus_measured": {"volume": -0.66, "a": -0.05}, "volume_above_measured_percent": -5.0, "magnetic_order": "none"}, {"method": "revTPSS", "program": "VASP 6.6.1", "values": {"volume": 12.49, "a": 2.923}, "minus_measured": {"volume": -0.69, "a": -0.053}, "volume_above_measured_percent": -5.2, "magnetic_order": "none"}, {"method": "r²SCAN", "program": "our DFT code", "values": {"volume": 12.68, "a": 2.938}, "minus_measured": {"volume": -0.5, "a": -0.038}, "volume_above_measured_percent": -3.8, "magnetic_order": "none", "vCPU_hours": 0.54, "longest_run": "Our DFT code, r²SCAN relaxation (2 atoms, 3,456 k-points, spin-polarised, 7 steps): 91 s on 4 vCPUs (Intel Xeon)"}, {"method": "r²SCAN", "program": "VASP 6.6.1", "values": {"volume": 12.67, "a": 2.937}, "minus_measured": {"volume": -0.51, "a": -0.039}, "volume_above_measured_percent": -3.9, "magnetic_order": "none"}, {"method": "r²SCAN", "program": "ABINIT 10.8.3", "values": {"volume": 12.72, "a": 2.941}, "minus_measured": {"volume": -0.46, "a": -0.035}, "volume_above_measured_percent": -3.5, "magnetic_order": "none"}, {"method": "r²SCAN+D3", "program": "our DFT code", "values": {"volume": 12.48, "a": 2.923}, "minus_measured": {"volume": -0.7, "a": -0.053}, "volume_above_measured_percent": -5.3, "magnetic_order": "none", "vCPU_hours": 0.56, "longest_run": "Our DFT code, r²SCAN+D3 relaxation (4 atoms, 648 k-points, spin-polarised, 8 steps): 3.4 min on 4 vCPUs (Intel Xeon)"}, {"method": "r²SCAN+D4", "program": "our DFT code", "values": {"volume": 12.61, "a": 2.933}, "minus_measured": {"volume": -0.57, "a": -0.043}, "volume_above_measured_percent": -4.3, "magnetic_order": "none", "vCPU_hours": 0.53, "longest_run": "Our DFT code, r²SCAN+D4 relaxation (4 atoms, 648 k-points, spin-polarised, 7 steps): 2.0 min on 4 vCPUs (Intel Xeon)"}, {"method": "r²SCAN+rVV10", "program": "our DFT code", "values": {"volume": 12.58, "a": 2.93}, "minus_measured": {"volume": -0.6, "a": -0.046}, "volume_above_measured_percent": -4.5, "magnetic_order": "none", "vCPU_hours": 0.45, "longest_run": "Our DFT code, r²SCAN+rVV10 single point (4 atoms, 1,000 k-points, spin-polarised, light settings): 51 s on 4 vCPUs (Intel Xeon)"}, {"method": "r²SCAN-L", "program": "VASP 6.6.1", "values": {"volume": 12.78, "a": 2.946}, "minus_measured": {"volume": -0.4, "a": -0.03}, "volume_above_measured_percent": -3.0, "magnetic_order": "none"}], "hybrid functionals": [{"method": "B3LYP", "program": "our DFT code", "values": {"volume": 12.93, "a": 2.957}, "minus_measured": {"volume": -0.25, "a": -0.019}, "volume_above_measured_percent": -1.9, "magnetic_order": "none", "vCPU_hours": 3.7, "longest_run": "Our DFT code, B3LYP single point (2 atoms, 13×13×13 k-mesh, spin-polarised): 5.2 min on 16 vCPUs (AMD EPYC)"}, {"method": "HSE06", "program": "our DFT code", "values": {"volume": 14.53, "a": 3.075}, "minus_measured": {"volume": 1.35, "a": 0.099}, "volume_above_measured_percent": 10.3, "magnetic_order": "ferrimagnetic", "vCPU_hours": 3.2, "longest_run": "Our DFT code, HSE06 relaxation (2 atoms, 13×13×13 k-mesh, spin-polarised, 6 steps): 6.7 min on 16 vCPUs (Intel Xeon)"}, {"method": "HSE06+D3", "program": "our DFT code", "values": {"volume": 13.61, "a": 3.008}, "minus_measured": {"volume": 0.43, "a": 0.032}, "volume_above_measured_percent": 3.3, "magnetic_order": "ferrimagnetic", "vCPU_hours": 3.5, "longest_run": "Our DFT code, HSE06+D3 relaxation (2 atoms, 13×13×13 k-mesh, spin-polarised, 5 steps): 6.0 min on 16 vCPUs (Intel Xeon)"}, {"method": "HSEsol", "program": "our DFT code", "values": {"volume": 13.89, "a": 3.029}, "minus_measured": {"volume": 0.71, "a": 0.053}, "volume_above_measured_percent": 5.4, "magnetic_order": "ferrimagnetic", "vCPU_hours": 8.0, "longest_run": "Our DFT code, HSEsol relaxation (2 atoms, 13×13×13 k-mesh, spin-polarised, 5 steps): 20 min on 16 vCPUs (Intel Xeon)"}, {"method": "PBE0", "program": "our DFT code", "values": {"volume": 14.47, "a": 3.07}, "minus_measured": {"volume": 1.29, "a": 0.094}, "volume_above_measured_percent": 9.8, "magnetic_order": "ferrimagnetic", "vCPU_hours": 7.1, "longest_run": "Our DFT code, PBE0 single point (2 atoms, 13×13×13 k-mesh, spin-polarised): 13 min on 16 vCPUs (Intel Xeon)"}, {"method": "r²SCAN0", "program": "our DFT code", "values": {"volume": 14.89, "a": 3.1}, "minus_measured": {"volume": 1.71, "a": 0.124}, "volume_above_measured_percent": 13.0, "magnetic_order": "ferrimagnetic", "vCPU_hours": 11, "longest_run": "Our DFT code, r²SCAN0 relaxation (2 atoms, 13×13×13 k-mesh, spin-polarised, 7 steps): 25 min on 16 vCPUs (Intel Xeon)"}, {"method": "r²SCANh", "program": "our DFT code", "values": {"volume": 14.17, "a": 3.048}, "minus_measured": {"volume": 0.99, "a": 0.072}, "volume_above_measured_percent": 7.5, "magnetic_order": "ferrimagnetic", "vCPU_hours": 9.0, "longest_run": "Our DFT code, r²SCANh relaxation (2 atoms, 13×13×13 k-mesh, spin-polarised, 5 steps): 19 min on 16 vCPUs (Intel Xeon)"}]}, "without_a_value": [{"methods": ["PBE+U in our DFT code"], "why": "Our set-up doesn't run it: PBE+U's Hubbard U and elements' energies were fitted to oxides, and don't hold in an alloy."}, {"methods": ["SCAN in VASP"], "why": "Our set-up doesn't run it."}]}